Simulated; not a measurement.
{"formula": "UB2", "space_group": "P6/mmm", "property": "Sommerfeld coefficient", "units": {"Sommerfeld coefficient": "mJ/(mol K²)"}, "notes": ["A measured coefficient includes the enhancement of the electrons' mass by phonons and by spin fluctuations.", "The measured volume is a single paper's, mostly at room temperature, and other papers' can differ from it by 1 or 2%.", "A value from a ground state's bands leaves out spin–orbit coupling.", "The starting structure is a measured one from the Crystallography Open Database, with 3 atoms in the primitive cell.", "Each ground state has the lowest of a few collinear magnetic orders, which needn't be the real crystal's.", "A method without structure_from relaxed the crystal itself. Its time sums all of its runs on this crystal, with any search of magnetic orders. A method with structure_from starts from that ground state, whose runs its time leaves out, and so does one with relaxed_again_from, which then relaxes the crystal by its own method. Runs on elements and free atoms, which many crystals share, are mostly left out too. Machines differ, so like runs' times can differ severalfold. K-points are counted before symmetry."], "notes_on_several_methods": [{"methods": ["LDA's bands alone, averaged over about 0.1 eV", "AM05's bands alone, averaged over about 0.1 eV", "BLYP's bands alone, averaged over about 0.1 eV", "PBE's bands alone, averaged over about 0.1 eV", "PBEsol's bands alone, averaged over about 0.1 eV", "revPBE's bands alone, averaged over about 0.1 eV", "RPBE's bands alone, averaged over about 0.1 eV", "BEEF-vdW's bands alone, averaged over about 0.1 eV", "optB86b-vdW's bands alone, averaged over about 0.1 eV", "optB88-vdW's bands alone, averaged over about 0.1 eV", "PBE+D3's bands alone, averaged over about 0.1 eV", "rev-vdW-DF2's bands alone, averaged over about 0.1 eV", "revPBE+D3's bands alone, averaged over about 0.1 eV", "rVV10's bands alone, averaged over about 0.1 eV", "vdW-DF-cx's bands alone, averaged over about 0.1 eV", "vdW-DF2's bands alone, averaged over about 0.1 eV", "vdW-DF3-opt2's bands alone, averaged over about 0.1 eV", "LAK's bands alone, averaged over about 0.1 eV", "MS2's bands alone, averaged over about 0.1 eV", "revTPSS's bands alone, averaged over about 0.1 eV", "r²SCAN's bands alone, averaged over about 0.1 eV in VASP 6.6.1", "r²SCAN+D3's bands alone, averaged over about 0.1 eV", "r²SCAN+D4's bands alone, averaged over about 0.1 eV", "r²SCAN-L's bands alone, averaged over about 0.1 eV", "SCAN's bands alone, averaged over about 0.1 eV"], "note": "Spin–orbit coupling, which is left out, splits the 5f bands of uranium, and DFT can miss strong correlation in them, so the real states at the Fermi level may be quite different."}], "measured": [{"quantity": "Sommerfeld coefficient", "value": 10, "source": "quoted by Fujimori et al., arXiv:1110.6689, 2011"}], "calculated": {"the local density approximation": [{"method": "LDA's bands alone, averaged over about 0.1 eV", "program": "our DFT code", "values": {"Sommerfeld coefficient": 5.22}, "minus_measured": {"Sommerfeld coefficient": -4.78}, "volume_above_measured_percent": -6.7, "magnetic_order": "none", "vCPU_hours": 0.066, "longest_run": "Our DFT code, LDA relaxation (3 atoms, 8,228 k-points, 6 steps): 17 s on 4 vCPUs (AMD EPYC)"}], "GGAs": [{"method": "AM05's bands alone, averaged over about 0.1 eV", "program": "VASP 6.6.1", "values": {"Sommerfeld coefficient": 5.38}, "minus_measured": {"Sommerfeld coefficient": -4.62}, "volume_above_measured_percent": -5.6, "magnetic_order": "none"}, {"method": "BLYP's bands alone, averaged over about 0.1 eV", "program": "our DFT code", "values": {"Sommerfeld coefficient": 7.17}, "minus_measured": {"Sommerfeld coefficient": -2.83}, "volume_above_measured_percent": 3.0, "magnetic_order": "none", "vCPU_hours": 0.082, "longest_run": "Our DFT code, BLYP relaxation (3 atoms, 7,056 k-points, 5 steps): 18 s on 4 vCPUs (AMD EPYC)"}, {"method": "PBE's bands alone, averaged over about 0.1 eV", "program": "VASP 6.6.1", "values": {"Sommerfeld coefficient": 6.01}, "minus_measured": {"Sommerfeld coefficient": -3.99}, "volume_above_measured_percent": -2.2, "magnetic_order": "none"}, {"method": "PBE's bands alone, averaged over about 0.1 eV", "program": "our DFT code", "values": {"Sommerfeld coefficient": 5.87}, "minus_measured": {"Sommerfeld coefficient": -4.13}, "volume_above_measured_percent": -2.1, "magnetic_order": "none", "vCPU_hours": 0.067, "longest_run": "Our DFT code, PBE relaxation (3 atoms, 8,228 k-points, 5 steps): 13 s on 4 vCPUs (AMD EPYC)"}, {"method": "PBEsol's bands alone, averaged over about 0.1 eV", "program": "our DFT code", "values": {"Sommerfeld coefficient": 5.38}, "minus_measured": {"Sommerfeld coefficient": -4.62}, "volume_above_measured_percent": -4.9, "magnetic_order": "none", "vCPU_hours": 0.066, "longest_run": "Our DFT code, PBEsol relaxation (3 atoms, 8,228 k-points, 5 steps): 14 s on 4 vCPUs (AMD EPYC)"}, {"method": "PBEsol's bands alone, averaged over about 0.1 eV", "program": "VASP 6.6.1", "values": {"Sommerfeld coefficient": 5.5}, "minus_measured": {"Sommerfeld coefficient": -4.5}, "volume_above_measured_percent": -4.9, "magnetic_order": "none"}, {"method": "revPBE's bands alone, averaged over about 0.1 eV", "program": "our DFT code", "values": {"Sommerfeld coefficient": 6.08}, "minus_measured": {"Sommerfeld coefficient": -3.92}, "volume_above_measured_percent": -0.9, "magnetic_order": "none", "vCPU_hours": 0.068, "longest_run": "Our DFT code, revPBE relaxation (3 atoms, 7,497 k-points, 5 steps): 12 s on 4 vCPUs (AMD EPYC)"}, {"method": "RPBE's bands alone, averaged over about 0.1 eV", "program": "our DFT code", "values": {"Sommerfeld coefficient": 6.16}, "minus_measured": {"Sommerfeld coefficient": -3.84}, "volume_above_measured_percent": -0.5, "magnetic_order": "none", "vCPU_hours": 0.068, "longest_run": "Our DFT code, RPBE relaxation (3 atoms, 7,497 k-points, 5 steps): 12 s on 4 vCPUs (AMD EPYC)"}], "GGAs with dispersion forces": [{"method": "BEEF-vdW's bands alone, averaged over about 0.1 eV", "program": "VASP 6.6.1", "values": {"Sommerfeld coefficient": 6.31}, "minus_measured": {"Sommerfeld coefficient": -3.69}, "volume_above_measured_percent": -1.6, "magnetic_order": "none"}, {"method": "optB86b-vdW's bands alone, averaged over about 0.1 eV", "program": "VASP 6.6.1", "values": {"Sommerfeld coefficient": 6.02}, "minus_measured": {"Sommerfeld coefficient": -3.98}, "volume_above_measured_percent": -2.5, "magnetic_order": "none"}, {"method": "optB88-vdW's bands alone, averaged over about 0.1 eV", "program": "VASP 6.6.1", "values": {"Sommerfeld coefficient": 6.43}, "minus_measured": {"Sommerfeld coefficient": -3.57}, "volume_above_measured_percent": -0.8, "magnetic_order": "none"}, {"method": "PBE+D3's bands alone, averaged over about 0.1 eV", "program": "our DFT code", "values": {"Sommerfeld coefficient": 5.38}, "minus_measured": {"Sommerfeld coefficient": -4.62}, "volume_above_measured_percent": -5.1, "magnetic_order": "none", "vCPU_hours": 0.076, "longest_run": "Our DFT code, PBE+D3 relaxation (3 atoms, 8,228 k-points, 5 steps): 17 s on 4 vCPUs (AMD EPYC)"}, {"method": "rev-vdW-DF2's bands alone, averaged over about 0.1 eV", "program": "VASP 6.6.1", "values": {"Sommerfeld coefficient": 5.98}, "minus_measured": {"Sommerfeld coefficient": -4.02}, "volume_above_measured_percent": -2.7, "magnetic_order": "none"}, {"method": "revPBE+D3's bands alone, averaged over about 0.1 eV", "program": "our DFT code", "values": {"Sommerfeld coefficient": 5.22}, "minus_measured": {"Sommerfeld coefficient": -4.78}, "volume_above_measured_percent": -6.5, "magnetic_order": "none", "vCPU_hours": 0.069, "longest_run": "Our DFT code, revPBE+D3 relaxation (3 atoms, 8,228 k-points, 5 steps): 16 s on 4 vCPUs (AMD EPYC)"}, {"method": "rVV10's bands alone, averaged over about 0.1 eV", "program": "VASP 6.6.1", "values": {"Sommerfeld coefficient": 6.49}, "minus_measured": {"Sommerfeld coefficient": -3.51}, "volume_above_measured_percent": 0.6, "magnetic_order": "none"}, {"method": "vdW-DF-cx's bands alone, averaged over about 0.1 eV", "program": "VASP 6.6.1", "values": {"Sommerfeld coefficient": 5.83}, "minus_measured": {"Sommerfeld coefficient": -4.17}, "volume_above_measured_percent": -3.3, "magnetic_order": "none"}, {"method": "vdW-DF2's bands alone, averaged over about 0.1 eV", "program": "VASP 6.6.1", "qualified_as": {"Sommerfeld coefficient": "in its own ferromagnetic order"}, "values": {"Sommerfeld coefficient": 9.89}, "minus_measured": {"Sommerfeld coefficient": -0.11}, "volume_above_measured_percent": 6.3, "magnetic_order": "ferromagnetic, undecided"}, {"method": "vdW-DF3-opt2's bands alone, averaged over about 0.1 eV", "program": "VASP 6.6.1", "values": {"Sommerfeld coefficient": 5.91}, "minus_measured": {"Sommerfeld coefficient": -4.09}, "volume_above_measured_percent": -3.0, "magnetic_order": "none"}], "meta-GGAs": [{"method": "LAK's bands alone, averaged over about 0.1 eV", "program": "VASP 6.6.1", "qualified_as": {"Sommerfeld coefficient": "in its own ferromagnetic order"}, "values": {"Sommerfeld coefficient": 3.93}, "minus_measured": {"Sommerfeld coefficient": -6.07}, "volume_above_measured_percent": 1.2, "magnetic_order": "ferromagnetic"}, {"method": "MS2's bands alone, averaged over about 0.1 eV", "program": "VASP 6.6.1", "values": {"Sommerfeld coefficient": 5.15}, "minus_measured": {"Sommerfeld coefficient": -4.85}, "volume_above_measured_percent": -5.6, "magnetic_order": "none"}, {"method": "revTPSS's bands alone, averaged over about 0.1 eV", "program": "VASP 6.6.1", "values": {"Sommerfeld coefficient": 5.3}, "minus_measured": {"Sommerfeld coefficient": -4.7}, "volume_above_measured_percent": -4.9, "magnetic_order": "none"}, {"method": "r²SCAN's bands alone, averaged over about 0.1 eV", "program": "our DFT code", "qualified_as": {"Sommerfeld coefficient": "in its own ferromagnetic order"}, "notes": ["DFT can miss strong correlation in the 5f bands of uranium, so the real states at the Fermi level may be quite different."], "values": {"Sommerfeld coefficient": 4.64}, "minus_measured": {"Sommerfeld coefficient": -5.36}, "volume_above_measured_percent": -1.2, "magnetic_order": "ferromagnetic, undecided", "vCPU_hours": 1.4, "longest_run": "Our DFT code, r²SCAN relaxation (12 atoms, 648 k-points, spin-polarised, 5 steps): 75 s on 16 vCPUs (AMD EPYC)"}, {"method": "r²SCAN's bands alone, averaged over about 0.1 eV", "program": "VASP 6.6.1", "qualified_as": {"Sommerfeld coefficient": "in its own ferromagnetic order"}, "values": {"Sommerfeld coefficient": 4.41}, "minus_measured": {"Sommerfeld coefficient": -5.59}, "volume_above_measured_percent": -1.2, "magnetic_order": "ferromagnetic, undecided"}, {"method": "r²SCAN+D3's bands alone, averaged over about 0.1 eV", "program": "our DFT code", "qualified_as": {"Sommerfeld coefficient": "in its own ferromagnetic order"}, "values": {"Sommerfeld coefficient": 4.92}, "minus_measured": {"Sommerfeld coefficient": -5.08}, "volume_above_measured_percent": -2.7, "magnetic_order": "ferromagnetic, undecided", "vCPU_hours": 1.8, "longest_run": "Our DFT code, r²SCAN+D3 single point (12 atoms, 2,592 k-points, spin-polarised): 2.9 min on 16 vCPUs (Intel Xeon)"}, {"method": "r²SCAN+D4's bands alone, averaged over about 0.1 eV", "program": "our DFT code", "qualified_as": {"Sommerfeld coefficient": "in its own ferromagnetic order"}, "values": {"Sommerfeld coefficient": 4.8}, "minus_measured": {"Sommerfeld coefficient": -5.2}, "volume_above_measured_percent": -2.3, "magnetic_order": "ferromagnetic, undecided", "vCPU_hours": 1.2, "longest_run": "Our DFT code, r²SCAN+D4 relaxation (12 atoms, 288 k-points, spin-polarised, 7 steps): 55 s on 16 vCPUs (Intel Xeon)"}, {"method": "r²SCAN+rVV10's bands alone, averaged over about 0.1 eV", "program": "our DFT code", "qualified_as": {"Sommerfeld coefficient": "in its own ferromagnetic order"}, "notes": ["DFT can miss strong correlation in the 5f bands of uranium, so the real states at the Fermi level may be quite different."], "values": {"Sommerfeld coefficient": 4.83}, "minus_measured": {"Sommerfeld coefficient": -5.17}, "volume_above_measured_percent": -2.0, "magnetic_order": "ferromagnetic, undecided", "vCPU_hours": 1.1, "longest_run": "Our DFT code, r²SCAN+rVV10 relaxation (12 atoms, 288 k-points, spin-polarised, 8 steps): 59 s on 16 vCPUs (AMD EPYC)"}, {"method": "SCAN's bands alone, averaged over about 0.1 eV", "program": "VASP 6.6.1", "notes": ["In our first four compounds of uranium, SCAN in VASP lay unusually far from r²SCAN, by 0.6 to 0.9 eV per U and 3 to 5% in volume. We haven't checked whether that comes from the functional or from its PAW file, which was made for PBE."], "values": {"Sommerfeld coefficient": 5.15}, "minus_measured": {"Sommerfeld coefficient": -4.85}, "volume_above_measured_percent": -5.5, "magnetic_order": "none"}]}, "without_a_value": [{"methods": ["HSEsol in our DFT code"], "why": "It gave no result. The electrons did not reach self-consistency."}, {"methods": ["r²SCAN in ABINIT"], "why": "Our set-up doesn't run it."}, {"methods": ["OFR2 in VASP"], "why": "Our set-up doesn't run it."}]}